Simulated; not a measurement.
{"formula": "CuB2O4", "space_group": "I-42d", "property": "cell", "units": {"volume": "Å³ per atom", "a": "Å", "c": "Å"}, "notes": ["The measured volume is a single paper's, mostly at room temperature, and other papers' can differ from it by 1 or 2%.", "A calculated cell leaves out zero-point and thermal expansion, unless its method names them.", "The starting structure is a measured one from the Crystallography Open Database, with 42 atoms in the primitive cell.", "The ground states with a U are in r²SCAN+U (U = 3 eV on Cu).", "Each ground state has the lowest of a few collinear magnetic orders, which needn't be the real crystal's.", "A method without structure_from relaxed the crystal itself. Its time sums all of its runs on this crystal, with any search of magnetic orders. A method with structure_from starts from that ground state, whose runs its time leaves out, and so does one with relaxed_again_from, which then relaxes the crystal by its own method. Runs on elements and free atoms, which many crystals share, are mostly left out too. Machines differ, so like runs' times can differ severalfold. K-points are counted before symmetry."], "measured": [{"quantity": "volume", "value": 8.82, "conditions": "at an unlisted temperature", "source": "Martinez-Ripoll et al., Acta Crystallographica B, 1971; COD 9013890"}, {"quantity": "a", "value": 11.484, "conditions": "at an unlisted temperature", "source": "Martinez-Ripoll et al., Acta Crystallographica B, 1971; COD 9013890"}, {"quantity": "c", "value": 5.62, "conditions": "at an unlisted temperature", "source": "Martinez-Ripoll et al., Acta Crystallographica B, 1971; COD 9013890"}], "calculated": {"the local density approximation": [{"method": "LDA", "program": "dft", "values": {"volume": 8.55, "a": 11.368, "c": 5.558}, "minus_measured": {"volume": -0.27, "a": -0.116, "c": -0.062}, "volume_above_measured_percent": -3.1, "magnetic_order": "antiferromagnetic, undecided", "vCPU_hours": 5.0, "longest_run": "LDA relaxation (42 atoms, 160 k-points, spin-polarised, 4 steps): 4.3 min on 16 vCPUs (Intel Xeon)"}], "GGAs": [{"method": "BLYP", "program": "dft", "values": {"volume": 9.33, "a": 11.679, "c": 5.745}, "minus_measured": {"volume": 0.51, "a": 0.195, "c": 0.125}, "volume_above_measured_percent": 5.7, "magnetic_order": "antiferromagnetic, undecided", "vCPU_hours": 3.8, "longest_run": "BLYP single point with band energies (42 atoms, 160 k-points, bands at 110 k-points, spin-polarised): 1.9 min on 16 vCPUs (Intel Xeon)"}, {"method": "PBE", "program": "dft", "values": {"volume": 9.1, "a": 11.595, "c": 5.688}, "minus_measured": {"volume": 0.28, "a": 0.111, "c": 0.068}, "volume_above_measured_percent": 3.2, "magnetic_order": "antiferromagnetic, undecided", "vCPU_hours": 3.4, "longest_run": "PBE single point with band energies (42 atoms, 160 k-points, bands at 110 k-points, spin-polarised): 91 s on 16 vCPUs (AMD EPYC)"}, {"method": "PBEsol", "program": "dft", "values": {"volume": 8.82, "a": 11.483, "c": 5.621}, "minus_measured": {"volume": 0.0, "a": -0.001, "c": 0.001}, "volume_above_measured_percent": 0.0, "magnetic_order": "antiferromagnetic, undecided", "vCPU_hours": 4.1, "longest_run": "PBEsol single point (84 atoms, 48 k-points, spin-polarised, light settings): 2.1 min on 16 vCPUs (Intel Xeon)"}, {"method": "revPBE", "program": "dft", "values": {"volume": 9.29, "a": 11.668, "c": 5.733}, "minus_measured": {"volume": 0.47, "a": 0.184, "c": 0.113}, "volume_above_measured_percent": 5.3, "magnetic_order": "antiferromagnetic, undecided", "vCPU_hours": 4.3, "longest_run": "revPBE single point (84 atoms, 48 k-points, spin-polarised, light settings): 2.8 min on 16 vCPUs (Intel Xeon)"}, {"method": "RPBE", "program": "dft", "values": {"volume": 9.36, "a": 11.693, "c": 5.749}, "minus_measured": {"volume": 0.54, "a": 0.209, "c": 0.129}, "volume_above_measured_percent": 6.0, "magnetic_order": "antiferromagnetic, undecided", "vCPU_hours": 3.8, "longest_run": "RPBE single point (42 atoms, 160 k-points, spin-polarised): 97 s on 16 vCPUs (Intel Xeon)"}], "GGAs with dispersion forces": [{"method": "PBE+D3", "program": "dft", "values": {"volume": 8.96, "a": 11.539, "c": 5.652}, "minus_measured": {"volume": 0.14, "a": 0.055, "c": 0.032}, "volume_above_measured_percent": 1.5, "magnetic_order": "antiferromagnetic, undecided", "vCPU_hours": 3.4, "longest_run": "PBE+D3 single point with band energies (42 atoms, 160 k-points, bands at 110 k-points, spin-polarised): 88 s on 16 vCPUs (AMD EPYC)"}, {"method": "revPBE+D3", "program": "dft", "values": {"volume": 8.99, "a": 11.555, "c": 5.656}, "minus_measured": {"volume": 0.17, "a": 0.071, "c": 0.036}, "volume_above_measured_percent": 1.9, "magnetic_order": "antiferromagnetic, undecided", "vCPU_hours": 4.5, "longest_run": "revPBE+D3 single point (84 atoms, 48 k-points, spin-polarised, light settings): 2.9 min on 16 vCPUs (Intel Xeon)"}], "meta-GGAs": [{"method": "r²SCAN", "program": "dft", "values": {"volume": 8.83, "a": 11.483, "c": 5.626}, "minus_measured": {"volume": 0.01, "a": -0.001, "c": 0.006}, "volume_above_measured_percent": 0.1, "magnetic_order": "ferrimagnetic, undecided", "vCPU_hours": 2.2, "longest_run": "r²SCAN single point (42 atoms, 160 k-points, spin-polarised): 62 s on 16 vCPUs (AMD EPYC)"}, {"method": "r²SCAN+D3", "program": "dft", "values": {"volume": 8.77, "a": 11.459, "c": 5.61}, "minus_measured": {"volume": -0.05, "a": -0.025, "c": -0.01}, "volume_above_measured_percent": -0.6, "magnetic_order": "ferrimagnetic, undecided", "vCPU_hours": 2.1, "longest_run": "r²SCAN+D3 single point (84 atoms, 12 k-points, spin-polarised, light settings): 73 s on 16 vCPUs (AMD EPYC)"}, {"method": "r²SCAN+D4", "program": "dft", "values": {"volume": 8.77, "a": 11.461, "c": 5.611}, "minus_measured": {"volume": -0.05, "a": -0.023, "c": -0.009}, "volume_above_measured_percent": -0.6, "magnetic_order": "ferrimagnetic, undecided", "vCPU_hours": 1.9, "longest_run": "r²SCAN+D4 single point with band energies (42 atoms, 160 k-points, bands at 12 k-points, spin-polarised): 43 s on 16 vCPUs (Intel Xeon)"}, {"method": "r²SCAN+rVV10", "program": "dft", "values": {"volume": 8.77, "a": 11.461, "c": 5.609}, "minus_measured": {"volume": -0.05, "a": -0.023, "c": -0.011}, "volume_above_measured_percent": -0.6, "magnetic_order": "ferrimagnetic, undecided", "vCPU_hours": 2.7, "longest_run": "r²SCAN+rVV10 single point with band energies (42 atoms, 160 k-points, bands at 37 k-points, spin-polarised): 1.8 min on 16 vCPUs (AMD EPYC)"}], "functionals with a Hubbard U": [{"method": "r²SCAN+U", "program": "dft", "values": {"volume": 8.85, "a": 11.491, "c": 5.627}, "minus_measured": {"volume": 0.03, "a": 0.007, "c": 0.007}, "volume_above_measured_percent": 0.3, "magnetic_order": "ferrimagnetic, undecided", "vCPU_hours": 3.0, "longest_run": "r²SCAN+U search for the lowest filling of the orbitals (42 atoms, 3×3×3 k-mesh, spin-polarised, light settings): 2.4 min on 4 vCPUs (AMD EPYC)"}], "hybrid functionals": [{"method": "B3LYP", "program": "dft", "values": {"volume": 9.01, "a": 11.551, "c": 5.675}, "minus_measured": {"volume": 0.19, "a": 0.067, "c": 0.055}, "volume_above_measured_percent": 2.1, "magnetic_order": "ferrimagnetic, undecided", "vCPU_hours": 14, "longest_run": "B3LYP single point (42 atoms, 24 k-points, spin-polarised): 5.5 min on 32 vCPUs (Intel Xeon)"}, {"method": "HSE06", "program": "dft", "values": {"volume": 8.83, "a": 11.479, "c": 5.628}, "minus_measured": {"volume": 0.01, "a": -0.005, "c": 0.008}, "volume_above_measured_percent": 0.0, "magnetic_order": "ferrimagnetic, undecided", "vCPU_hours": 11, "longest_run": "HSE06 single point (42 atoms, 24 k-points, spin-polarised): 4.3 min on 32 vCPUs (AMD EPYC)"}, {"method": "HSE06+D3", "program": "dft", "values": {"volume": 8.7, "a": 11.427, "c": 5.594}, "minus_measured": {"volume": -0.12, "a": -0.057, "c": -0.026}, "volume_above_measured_percent": -1.4, "magnetic_order": "ferrimagnetic, undecided", "vCPU_hours": 13, "longest_run": "HSE06+D3 relaxation (42 atoms, 24 k-points, spin-polarised, 5 steps): 8.4 min on 32 vCPUs (Intel Xeon)"}, {"method": "HSEsol", "program": "dft", "values": {"volume": 8.64, "a": 11.404, "c": 5.583}, "minus_measured": {"volume": -0.18, "a": -0.08, "c": -0.037}, "volume_above_measured_percent": -2.1, "magnetic_order": "ferrimagnetic, undecided", "vCPU_hours": 25, "longest_run": "HSEsol relaxation (42 atoms, 24 k-points, spin-polarised, 5 steps): 15 min on 32 vCPUs (AMD EPYC)"}, {"method": "PBE0", "program": "dft", "values": {"volume": 8.82, "a": 11.477, "c": 5.626}, "minus_measured": {"volume": 0.0, "a": -0.007, "c": 0.006}, "volume_above_measured_percent": 0.0, "magnetic_order": "ferrimagnetic, undecided", "vCPU_hours": 19, "longest_run": "PBE0 single point (42 atoms, 24 k-points, spin-polarised): 8.6 min on 32 vCPUs (Intel Xeon)"}, {"method": "r²SCAN0", "program": "dft", "values": {"volume": 8.7, "a": 11.425, "c": 5.596}, "minus_measured": {"volume": -0.12, "a": -0.059, "c": -0.024}, "volume_above_measured_percent": -1.4, "magnetic_order": "ferrimagnetic, undecided", "vCPU_hours": 11, "longest_run": "r²SCAN0 relaxation (42 atoms, 24 k-points, spin-polarised, 5 steps): 4.4 min on 32 vCPUs (AMD EPYC)"}, {"method": "r²SCANh", "program": "dft", "values": {"volume": 8.77, "a": 11.457, "c": 5.612}, "minus_measured": {"volume": -0.05, "a": -0.027, "c": -0.008}, "volume_above_measured_percent": -0.6, "magnetic_order": "ferrimagnetic, undecided", "vCPU_hours": 13, "longest_run": "r²SCANh single point (42 atoms, 24 k-points, spin-polarised): 5.3 min on 32 vCPUs (Intel Xeon)"}]}}